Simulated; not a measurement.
{"formula": "Re3B", "space_group": "Cmcm", "property": "Sommerfeld coefficient", "units": {"Sommerfeld coefficient": "mJ/(mol K²)"}, "notes": ["A measured coefficient includes the enhancement of the electrons' mass by phonons and by spin fluctuations.", "The measured volume is a single paper's, mostly at room temperature, and other papers' can differ from it by 1 or 2%.", "A value from a ground state's bands leaves out spin–orbit coupling.", "The starting structure is a measured one from the Crystallography Open Database, with 8 atoms in the primitive cell.", "This is the usual orthorhombic Re₃B. A monoclinic form has been made under high pressure, of which we have no coordinates.", "A method without structure_from relaxed the crystal itself. Its time sums all of its runs on this crystal, with any search of magnetic orders. A method with structure_from starts from that ground state, whose runs its time leaves out, and so does one with relaxed_again_from, which then relaxes the crystal by its own method. Runs on elements and free atoms, which many crystals share, are mostly left out too. Machines differ, so like runs' times can differ severalfold. K-points are counted before symmetry."], "measured": [{"quantity": "Sommerfeld coefficient", "value": 9.6, "conditions": "from the heat capacity, on a polycrystal", "source": "Shang et al., arXiv:2105.07661, 2021"}], "calculated": {"the local density approximation": [{"method": "LDA's bands alone, averaged over about 0.1 eV", "program": "our DFT code", "values": {"Sommerfeld coefficient": 5.21}, "minus_measured": {"Sommerfeld coefficient": -4.39}, "volume_above_measured_percent": -1.5, "vCPU_hours": 0.13, "longest_run": "Our DFT code, LDA single point (8 atoms, 960 k-points): 19 s on 4 vCPUs (AMD EPYC)"}], "GGAs": [{"method": "BLYP's bands alone, averaged over about 0.1 eV", "program": "our DFT code", "values": {"Sommerfeld coefficient": 5.56}, "minus_measured": {"Sommerfeld coefficient": -4.04}, "volume_above_measured_percent": 6.6, "vCPU_hours": 0.13, "longest_run": "Our DFT code, BLYP relaxation (8 atoms, 432 k-points, 6 steps): 19 s on 4 vCPUs (Intel Xeon)"}, {"method": "PBE's bands alone, averaged over about 0.1 eV", "program": "our DFT code", "values": {"Sommerfeld coefficient": 5.43}, "minus_measured": {"Sommerfeld coefficient": -4.17}, "volume_above_measured_percent": 2.5, "vCPU_hours": 0.16, "longest_run": "Our DFT code, PBE single point with band energies (8 atoms, 432 k-points, bands at 360 k-points): 18 s on 4 vCPUs (Intel Xeon)"}, {"method": "PBEsol's bands alone, averaged over about 0.1 eV", "program": "our DFT code", "values": {"Sommerfeld coefficient": 5.29}, "minus_measured": {"Sommerfeld coefficient": -4.31}, "volume_above_measured_percent": 0.0, "vCPU_hours": 0.13, "longest_run": "Our DFT code, PBEsol relaxation (8 atoms, 432 k-points, 6 steps): 18 s on 4 vCPUs (Intel Xeon)"}, {"method": "revPBE's bands alone, averaged over about 0.1 eV", "program": "our DFT code", "values": {"Sommerfeld coefficient": 5.49}, "minus_measured": {"Sommerfeld coefficient": -4.11}, "volume_above_measured_percent": 3.3, "vCPU_hours": 0.15, "longest_run": "Our DFT code, revPBE relaxation (8 atoms, 432 k-points, 8 steps): 21 s on 4 vCPUs (Intel Xeon)"}, {"method": "RPBE's bands alone, averaged over about 0.1 eV", "program": "our DFT code", "values": {"Sommerfeld coefficient": 5.51}, "minus_measured": {"Sommerfeld coefficient": -4.09}, "volume_above_measured_percent": 3.6, "vCPU_hours": 0.11, "longest_run": "Our DFT code, RPBE relaxation (8 atoms, 432 k-points, 6 steps): 19 s on 4 vCPUs (Intel Xeon)"}], "GGAs with dispersion forces": [{"method": "BEEF-vdW's bands alone, averaged over about 0.1 eV", "program": "VASP 6.6.1", "values": {"Sommerfeld coefficient": 5.4}, "minus_measured": {"Sommerfeld coefficient": -4.2}, "volume_above_measured_percent": 2.7}, {"method": "optB86b-vdW's bands alone, averaged over about 0.1 eV", "program": "VASP 6.6.1", "values": {"Sommerfeld coefficient": 5.29}, "minus_measured": {"Sommerfeld coefficient": -4.31}, "volume_above_measured_percent": 1.6}, {"method": "optB88-vdW's bands alone, averaged over about 0.1 eV", "program": "VASP 6.6.1", "values": {"Sommerfeld coefficient": 5.36}, "minus_measured": {"Sommerfeld coefficient": -4.24}, "volume_above_measured_percent": 3.1}, {"method": "PBE+D3's bands alone, averaged over about 0.1 eV", "program": "our DFT code", "values": {"Sommerfeld coefficient": 5.33}, "minus_measured": {"Sommerfeld coefficient": -4.27}, "volume_above_measured_percent": 0.5, "vCPU_hours": 0.13, "longest_run": "Our DFT code, PBE+D3 single point with band energies (8 atoms, 432 k-points, bands at 396 k-points): 18 s on 4 vCPUs (Intel Xeon)"}, {"method": "rev-vdW-DF2's bands alone, averaged over about 0.1 eV", "program": "VASP 6.6.1", "values": {"Sommerfeld coefficient": 5.29}, "minus_measured": {"Sommerfeld coefficient": -4.31}, "volume_above_measured_percent": 1.6}, {"method": "revPBE+D3's bands alone, averaged over about 0.1 eV", "program": "our DFT code", "values": {"Sommerfeld coefficient": 5.28}, "minus_measured": {"Sommerfeld coefficient": -4.32}, "volume_above_measured_percent": -0.4, "vCPU_hours": 0.12, "longest_run": "Our DFT code, revPBE+D3 relaxation (8 atoms, 432 k-points, 6 steps): 17 s on 4 vCPUs (Intel Xeon)"}, {"method": "rVV10's bands alone, averaged over about 0.1 eV", "program": "VASP 6.6.1", "values": {"Sommerfeld coefficient": 5.47}, "minus_measured": {"Sommerfeld coefficient": -4.13}, "volume_above_measured_percent": 4.9}, {"method": "vdW-DF-cx's bands alone, averaged over about 0.1 eV", "program": "VASP 6.6.1", "values": {"Sommerfeld coefficient": 5.25}, "minus_measured": {"Sommerfeld coefficient": -4.35}, "volume_above_measured_percent": 0.7}, {"method": "vdW-DF2's bands alone, averaged over about 0.1 eV", "program": "VASP 6.6.1", "values": {"Sommerfeld coefficient": 5.91}, "minus_measured": {"Sommerfeld coefficient": -3.69}, "volume_above_measured_percent": 8.9}, {"method": "vdW-DF3-opt2's bands alone, averaged over about 0.1 eV", "program": "VASP 6.6.1", "values": {"Sommerfeld coefficient": 5.27}, "minus_measured": {"Sommerfeld coefficient": -4.33}, "volume_above_measured_percent": 1.4}], "meta-GGAs": [{"method": "MS2's bands alone, averaged over about 0.1 eV", "program": "VASP 6.6.1", "values": {"Sommerfeld coefficient": 5.08}, "minus_measured": {"Sommerfeld coefficient": -4.52}, "volume_above_measured_percent": -0.5}, {"method": "revTPSS's bands alone, averaged over about 0.1 eV", "program": "VASP 6.6.1", "values": {"Sommerfeld coefficient": 5.14}, "minus_measured": {"Sommerfeld coefficient": -4.46}, "volume_above_measured_percent": -0.3}, {"method": "r²SCAN's bands alone, averaged over about 0.1 eV", "program": "our DFT code", "values": {"Sommerfeld coefficient": 5.14}, "minus_measured": {"Sommerfeld coefficient": -4.46}, "volume_above_measured_percent": 0.9, "vCPU_hours": 0.17, "longest_run": "Our DFT code, r²SCAN single point (8 atoms, 864 k-points): 18 s on 4 vCPUs (Intel Xeon)"}, {"method": "r²SCAN's bands alone, averaged over about 0.1 eV", "program": "VASP 6.6.1", "values": {"Sommerfeld coefficient": 5.02}, "minus_measured": {"Sommerfeld coefficient": -4.58}, "volume_above_measured_percent": 0.8}, {"method": "r²SCAN+D3's bands alone, averaged over about 0.1 eV", "program": "our DFT code", "values": {"Sommerfeld coefficient": 5.08}, "minus_measured": {"Sommerfeld coefficient": -4.52}, "volume_above_measured_percent": 0.0, "vCPU_hours": 0.23, "longest_run": "Our DFT code, r²SCAN+D3 single point (8 atoms, 960 k-points): 22 s on 4 vCPUs (AMD EPYC)"}, {"method": "r²SCAN+D4's bands alone, averaged over about 0.1 eV", "program": "our DFT code", "values": {"Sommerfeld coefficient": 5.1}, "minus_measured": {"Sommerfeld coefficient": -4.5}, "volume_above_measured_percent": 0.3, "vCPU_hours": 0.14, "longest_run": "Our DFT code, r²SCAN+D4 single point (8 atoms, 864 k-points): 18 s on 4 vCPUs (Intel Xeon)"}, {"method": "r²SCAN+rVV10's bands alone, averaged over about 0.1 eV", "program": "our DFT code", "values": {"Sommerfeld coefficient": 5.09}, "minus_measured": {"Sommerfeld coefficient": -4.51}, "volume_above_measured_percent": 0.2, "vCPU_hours": 0.2, "longest_run": "Our DFT code, r²SCAN+rVV10 single point (8 atoms, 960 k-points): 19 s on 4 vCPUs (Intel Xeon)"}]}, "without_a_value": [{"methods": ["AM05 in VASP"], "why": "Our set-up doesn't run it."}, {"methods": ["LAK in VASP"], "why": "Our set-up doesn't run it."}, {"methods": ["SCAN in VASP"], "why": "Our set-up doesn't run it."}, {"methods": ["OFR2 in VASP"], "why": "Our set-up doesn't run it."}]}